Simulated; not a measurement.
{"formula": "NaH", "space_group": "Fm-3m", "property": "formation and cohesive energy", "units": {"formation energy": "eV per atom", "cohesive energy": "eV per atom"}, "notes": ["A measured enthalpy of formation is usually for about 298 K, and from the elements in their standard states. It includes zero-point motion and the heat that the compound and its elements take up from 0 K, which a calculated formation energy leaves out.", "The measured volume is a single paper's, mostly at room temperature, and other papers' can differ from it by 1 or 2%.", "The starting structure is a measured one from the Crystallography Open Database, with 2 atoms in the primitive cell.", "A method without structure_from relaxed the crystal itself. Its time sums all of its runs on this crystal, with any search of magnetic orders. A method with structure_from starts from that ground state, whose runs its time leaves out, and so does one with relaxed_again_from, which then relaxes the crystal by its own method. Runs on elements and free atoms, which many crystals share, are mostly left out too. Machines differ, so like runs' times can differ severalfold. K-points are counted before symmetry."], "measured": [{"quantity": "enthalpy of formation", "value": -0.292, "conditions": "at 298 K, from a table of selected values, taken here to be of the form with space group Fm-3m", "source": "assessed by Wagman et al., NBS Technical Note 270-8, 1981"}, {"quantity": "cohesive energy", "value": 1.98, "conditions": "as an enthalpy, which we made from the first enthalpy of formation above and the elements' measured enthalpies of atomisation at 298 K", "source": "for the elements, Cox et al., CODATA Key Values for Thermodynamics, 1989", "remark": "Vibrations, and the free atoms' spin–orbit coupling, usually put such a value below the cohesive energy that is calculated without them, most of all with light or with heavy elements."}], "calculated": {"learned potentials": [{"method": "MACE-MPA-0 (a learned potential that was trained on PBE), at its own relaxed structure and not DFT's", "program": "UPET 0.3.1; MACE 0.3.16; ASE 3.30", "values": {"formation energy": -0.192}, "minus_measured": {"formation energy": 0.1}, "vCPU_hours": 0.11, "longest_run": "The learned potentials MACE-MPA-0, PET-MAD, PET-OMat and PET-OMATPES, relaxation in each (2 atoms): 22 s on 4 vCPUs (AMD EPYC)", "time_is_shared_with": ["PET-MAD", "PET-OMATPES", "PET-OMat"]}, {"method": "PET-MAD (a learned potential that was trained on r²SCAN), at its own relaxed structure and not DFT's", "program": "UPET 0.3.1; MACE 0.3.16; ASE 3.30", "values": {"formation energy": -0.284}, "minus_measured": {"formation energy": 0.008}, "vCPU_hours": 0.11, "longest_run": "The learned potentials MACE-MPA-0, PET-MAD, PET-OMat and PET-OMATPES, relaxation in each (2 atoms): 22 s on 4 vCPUs (AMD EPYC)", "time_is_shared_with": ["PET-OMATPES", "PET-OMat", "MACE-MPA-0"]}, {"method": "PET-OMat (a learned potential that was trained on PBE), at its own relaxed structure and not DFT's", "program": "UPET 0.3.1; MACE 0.3.16; ASE 3.30", "values": {"formation energy": -0.197}, "minus_measured": {"formation energy": 0.095}, "vCPU_hours": 0.11, "longest_run": "The learned potentials MACE-MPA-0, PET-MAD, PET-OMat and PET-OMATPES, relaxation in each (2 atoms): 22 s on 4 vCPUs (AMD EPYC)", "time_is_shared_with": ["PET-MAD", "PET-OMATPES", "MACE-MPA-0"]}, {"method": "PET-OMATPES (a learned potential that was trained on r²SCAN), at its own relaxed structure and not DFT's", "program": "UPET 0.3.1; MACE 0.3.16; ASE 3.30", "values": {"formation energy": -0.294}, "minus_measured": {"formation energy": -0.002}, "vCPU_hours": 0.11, "longest_run": "The learned potentials MACE-MPA-0, PET-MAD, PET-OMat and PET-OMATPES, relaxation in each (2 atoms): 22 s on 4 vCPUs (AMD EPYC)", "time_is_shared_with": ["PET-MAD", "PET-OMat", "MACE-MPA-0"]}], "the local density approximation": [{"method": "LDA", "program": "our DFT code", "notes": ["Its PAW files were made for PBE, and in tests two programs' LDA formation energies typically differed by 0.01 eV per atom, and by 0.02 in oxides."], "values": {"formation energy": -0.3}, "minus_measured": {"formation energy": -0.008}, "volume_above_measured_percent": -11.2, "vCPU_hours": 0.0067, "longest_run": "Our DFT code, LDA single point (2 atoms, 7×7×7 k-mesh, spin-polarised): 1 s on 4 vCPUs (Intel Xeon)"}], "GGAs": [{"method": "AM05", "program": "VASP 6.6.1", "notes": ["H₂ and N₂ may have been run in smaller boxes in this functional, which moves their energies by about 4 and 3 meV per atom."], "values": {"formation energy": -0.157}, "minus_measured": {"formation energy": 0.135}, "volume_above_measured_percent": -2.3}, {"method": "BLYP", "program": "our DFT code", "values": {"formation energy": -0.268}, "minus_measured": {"formation energy": 0.024}, "volume_above_measured_percent": -2.1, "vCPU_hours": 0.0067, "longest_run": "Our DFT code, BLYP single point (2 atoms, 7×7×7 k-mesh, spin-polarised): 1 s on 4 vCPUs (Intel Xeon)"}, {"method": "PBE", "program": "VASP 6.6.1", "values": {"formation energy": -0.197}, "minus_measured": {"formation energy": 0.095}, "volume_above_measured_percent": -2.8}, {"method": "PBE", "program": "our DFT code", "values": {"formation energy": -0.196}, "minus_measured": {"formation energy": 0.096}, "volume_above_measured_percent": -3.0, "vCPU_hours": 0.0056, "longest_run": "Our DFT code, PBE single point (2 atoms, 7×7×7 k-mesh, spin-polarised): 1 s on 4 vCPUs (Intel Xeon)"}, {"method": "PBEsol", "program": "our DFT code", "values": {"formation energy": -0.216}, "minus_measured": {"formation energy": 0.076}, "volume_above_measured_percent": -5.4, "vCPU_hours": 0.0056, "longest_run": "Our DFT code, PBEsol single point (2 atoms, 7×7×7 k-mesh, spin-polarised): 1 s on 4 vCPUs (Intel Xeon)"}, {"method": "PBEsol", "program": "VASP 6.6.1", "values": {"formation energy": -0.216}, "minus_measured": {"formation energy": 0.076}, "volume_above_measured_percent": -5.1}, {"method": "revPBE", "program": "our DFT code", "values": {"formation energy": -0.148}, "minus_measured": {"formation energy": 0.144}, "volume_above_measured_percent": 2.3, "vCPU_hours": 0.0078, "longest_run": "Our DFT code, revPBE relaxation (2 atoms, 7×7×7 k-mesh, 6 steps): 2 s on 4 vCPUs (Intel Xeon)"}, {"method": "RPBE", "program": "our DFT code", "values": {"formation energy": -0.148}, "minus_measured": {"formation energy": 0.144}, "volume_above_measured_percent": 2.9, "vCPU_hours": 0.0078, "longest_run": "Our DFT code, RPBE relaxation (2 atoms, 7×7×7 k-mesh, 6 steps): 2 s on 4 vCPUs (Intel Xeon)"}], "GGAs with dispersion forces": [{"method": "BEEF-vdW", "program": "VASP 6.6.1", "values": {"formation energy": -0.234}, "minus_measured": {"formation energy": 0.058}, "volume_above_measured_percent": -2.0}, {"method": "optB86b-vdW", "program": "VASP 6.6.1", "values": {"formation energy": -0.271}, "minus_measured": {"formation energy": 0.021}, "volume_above_measured_percent": -4.1}, {"method": "optB88-vdW", "program": "VASP 6.6.1", "values": {"formation energy": -0.312}, "minus_measured": {"formation energy": -0.02}, "volume_above_measured_percent": -5.4}, {"method": "PBE+D3", "program": "our DFT code", "values": {"formation energy": -0.264}, "minus_measured": {"formation energy": 0.028}, "volume_above_measured_percent": -9.7, "vCPU_hours": 0.0067, "longest_run": "Our DFT code, PBE+D3 single point (2 atoms, 7×7×7 k-mesh, spin-polarised): 1 s on 4 vCPUs (Intel Xeon)"}, {"method": "rev-vdW-DF2", "program": "VASP 6.6.1", "values": {"formation energy": -0.259}, "minus_measured": {"formation energy": 0.033}, "volume_above_measured_percent": -4.2}, {"method": "revPBE+D3", "program": "our DFT code", "values": {"formation energy": -0.278}, "minus_measured": {"formation energy": 0.014}, "volume_above_measured_percent": -10.8, "vCPU_hours": 0.0078, "longest_run": "Our DFT code, revPBE+D3 single point (2 atoms, 7×7×7 k-mesh, spin-polarised): 1 s on 4 vCPUs (Intel Xeon)"}, {"method": "rVV10", "program": "VASP 6.6.1", "values": {"formation energy": -0.28}, "minus_measured": {"formation energy": 0.012}, "volume_above_measured_percent": -5.9}, {"method": "vdW-DF-cx", "program": "VASP 6.6.1", "values": {"formation energy": -0.243}, "minus_measured": {"formation energy": 0.049}, "volume_above_measured_percent": -0.8}, {"method": "vdW-DF2", "program": "VASP 6.6.1", "values": {"formation energy": -0.362}, "minus_measured": {"formation energy": -0.07}, "volume_above_measured_percent": -4.4}, {"method": "vdW-DF3-opt2", "program": "VASP 6.6.1", "values": {"formation energy": -0.271}, "minus_measured": {"formation energy": 0.021}, "volume_above_measured_percent": -5.5}, {"method": "BEEF-vdW, with its ensemble's spread", "program": "VASP 6.6.1", "relaxed_again_from": "r²SCAN", "uncertainty_of_the_calculation": {"formation energy": 0.13}, "values": {"formation energy": -0.234}, "minus_measured": {"formation energy": 0.058}}], "meta-GGAs": [{"method": "LAK", "program": "VASP 6.6.1", "values": {"formation energy": -0.324}, "minus_measured": {"formation energy": -0.032}, "volume_above_measured_percent": -8.3}, {"method": "MS2", "program": "VASP 6.6.1", "values": {"formation energy": -0.298}, "minus_measured": {"formation energy": -0.006}, "volume_above_measured_percent": -6.6}, {"method": "OFR2", "program": "VASP 6.6.1", "notes": ["In our tests this functional took one or more elements, which it isn't run on, to energies that seem too low by over 0.1 eV per atom. A compound could do the same."], "values": {"formation energy": -0.258}, "minus_measured": {"formation energy": 0.034}, "volume_above_measured_percent": -6.9}, {"method": "revTPSS", "program": "VASP 6.6.1", "notes": ["In our tests this functional took one or more elements, which it isn't run on, to energies that seem too low by over 0.1 eV per atom. A compound could do the same."], "values": {"formation energy": -0.28}, "minus_measured": {"formation energy": 0.012}, "volume_above_measured_percent": -4.8}, {"method": "r²SCAN", "program": "our DFT code", "values": {"formation energy": -0.288, "cohesive energy": 1.99}, "minus_measured": {"formation energy": 0.004, "cohesive energy": 0.01}, "volume_above_measured_percent": -5.2, "vCPU_hours": 0.0056, "longest_run": "Our DFT code, r²SCAN single point (2 atoms, 7×7×7 k-mesh, spin-polarised): 1 s on 4 vCPUs (Intel Xeon)"}, {"method": "r²SCAN", "program": "VASP 6.6.1", "values": {"formation energy": -0.298, "cohesive energy": 2.0}, "minus_measured": {"formation energy": -0.006, "cohesive energy": 0.02}, "volume_above_measured_percent": -6.1}, {"method": "r²SCAN", "program": "ABINIT 10.8.3", "values": {"formation energy": -0.284}, "minus_measured": {"formation energy": 0.008}, "volume_above_measured_percent": -4.5}, {"method": "r²SCAN+D3", "program": "our DFT code", "values": {"formation energy": -0.323}, "minus_measured": {"formation energy": -0.031}, "volume_above_measured_percent": -8.4, "vCPU_hours": 0.0089, "longest_run": "Our DFT code, r²SCAN+D3 single point (2 atoms, 7×7×7 k-mesh, spin-polarised): 2 s on 4 vCPUs (Intel Xeon)"}, {"method": "r²SCAN+D4", "program": "our DFT code", "values": {"formation energy": -0.312}, "minus_measured": {"formation energy": -0.02}, "volume_above_measured_percent": -6.0, "vCPU_hours": 0.0078, "longest_run": "Our DFT code, r²SCAN+D4 single point (2 atoms, 7×7×7 k-mesh, spin-polarised): 2 s on 4 vCPUs (Intel Xeon)"}, {"method": "r²SCAN+rVV10", "program": "our DFT code", "values": {"formation energy": -0.3, "cohesive energy": 2.03}, "minus_measured": {"formation energy": -0.008, "cohesive energy": 0.05}, "volume_above_measured_percent": -6.1, "vCPU_hours": 0.0089, "longest_run": "Our DFT code, r²SCAN+rVV10 single point (2 atoms, 7×7×7 k-mesh, spin-polarised): 3 s on 4 vCPUs (Intel Xeon)"}, {"method": "SCAN", "program": "VASP 6.6.1", "values": {"formation energy": -0.302}, "minus_measured": {"formation energy": -0.01}, "volume_above_measured_percent": -8.1}], "hybrid functionals": [{"method": "B3LYP", "program": "our DFT code", "values": {"formation energy": -0.312}, "minus_measured": {"formation energy": -0.02}, "volume_above_measured_percent": -4.4, "vCPU_hours": 0.092, "longest_run": "Our DFT code, B3LYP relaxation (2 atoms, 5×5×5 k-mesh, 3 steps): 16 s on 16 vCPUs (Intel Xeon)"}, {"method": "HSE06", "program": "our DFT code", "values": {"formation energy": -0.226}, "minus_measured": {"formation energy": 0.066}, "volume_above_measured_percent": -4.6, "vCPU_hours": 0.07, "longest_run": "Our DFT code, HSE06 relaxation (2 atoms, 5×5×5 k-mesh, 3 steps): 12 s on 16 vCPUs (AMD EPYC)"}, {"method": "HSE06", "program": "VASP 6.6.1", "values": {"formation energy": -0.226}, "minus_measured": {"formation energy": 0.066}, "volume_above_measured_percent": -4.2}, {"method": "HSE06+D3", "program": "our DFT code", "values": {"formation energy": -0.309}, "minus_measured": {"formation energy": -0.017}, "volume_above_measured_percent": -13.2, "vCPU_hours": 0.041, "longest_run": "Our DFT code, HSE06+D3 relaxation (2 atoms, 5×5×5 k-mesh, 4 steps): 4 s on 16 vCPUs (AMD EPYC)"}, {"method": "HSEsol", "program": "our DFT code", "values": {"formation energy": -0.25}, "minus_measured": {"formation energy": 0.042}, "volume_above_measured_percent": -6.1, "vCPU_hours": 0.083, "longest_run": "Our DFT code, HSEsol relaxation (2 atoms, 5×5×5 k-mesh, 3 steps): 15 s on 16 vCPUs (Intel Xeon)"}, {"method": "PBE0", "program": "our DFT code", "values": {"formation energy": -0.238}, "minus_measured": {"formation energy": 0.054}, "volume_above_measured_percent": -4.5, "vCPU_hours": 0.03, "longest_run": "Our DFT code, PBE0 relaxation (2 atoms, 5×5×5 k-mesh, 3 steps): 3 s on 16 vCPUs (Intel Xeon)"}, {"method": "r²SCAN0", "program": "our DFT code", "values": {"formation energy": -0.3}, "minus_measured": {"formation energy": -0.008}, "volume_above_measured_percent": -5.8, "vCPU_hours": 0.079, "longest_run": "Our DFT code, r²SCAN0 relaxation (2 atoms, 5×5×5 k-mesh, 3 steps): 13 s on 16 vCPUs (AMD EPYC)"}, {"method": "r²SCANh", "program": "our DFT code", "values": {"formation energy": -0.293}, "minus_measured": {"formation energy": -0.001}, "volume_above_measured_percent": -5.2, "vCPU_hours": 0.038, "longest_run": "Our DFT code, r²SCANh relaxation (2 atoms, 5×5×5 k-mesh, 2 steps): 4 s on 16 vCPUs (Intel Xeon)"}], "the RPA": [{"method": "RPA", "program": "VASP 6.6.1", "structure_from": "r²SCAN", "uncertainty_of_the_calculation": {"formation energy": 0.03, "cohesive energy": 0.05}, "notes": ["The RPA's orbitals, r²SCAN's and not PBEsol's, were chosen here partly because they matched measured energies and volumes slightly better, in tests that may have included this crystal.", "In our tests on seven salts of Na, the RPA's formation energies on r²SCAN's orbitals were lower in VASP than in a second program, by 0.02 to 0.04 eV per atom."], "values": {"formation energy": -0.33, "cohesive energy": 1.99}, "minus_measured": {"formation energy": -0.04, "cohesive energy": 0.01}}], "quantum Monte Carlo and coupled clusters": [{"method": "AFQMC", "program": "Our DFT code; VASP 6.6.1", "structure_from": "r²SCAN", "uncertainty_of_the_calculation": {"cohesive energy": 0.06}, "notes": ["Our DFT code calculated the energy by auxiliary-field quantum Monte Carlo (AFQMC) for the structure that r²SCAN relaxed, in a supercell of 8 atoms at one k-point, with a basis made from PBEsol's orbitals. VASP carried it to the infinite crystal by the random-phase approximation (RPA) on Hartree–Fock orbitals."], "values": {"cohesive energy": 2.04}, "minus_measured": {"cohesive energy": 0.06}}, {"method": "diffusion Monte Carlo", "program": "QMCPACK 4.4.0; Quantum ESPRESSO 7.5", "structure_from": "r²SCAN", "uncertainty_of_the_calculation": {"cohesive energy": 0.07}, "values": {"cohesive energy": 2.03}, "minus_measured": {"cohesive energy": 0.05}}]}, "without_a_value": [{"methods": ["r²SCAN-L in VASP"], "why": "Our set-up doesn't run it."}]}